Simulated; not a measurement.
{"formula": "CsI", "space_group": "Pm-3m", "property": "cell", "units": {"volume": "Å³ per atom", "a": "Å"}, "notes": ["The measured volume is a single paper's, mostly at room temperature, and other papers' can differ from it by 1 or 2%.", "A calculated cell leaves out zero-point and thermal expansion, unless its method names them.", "The starting structure is a measured one from the Crystallography Open Database, with 2 atoms in the primitive cell.", "A method without structure_from relaxed the crystal itself. Its time sums all of its runs on this crystal, with any search of magnetic orders. A method with structure_from starts from that ground state, whose runs its time leaves out, and so does one with relaxed_again_from, which then relaxes the crystal by its own method. Runs on elements and free atoms, which many crystals share, are mostly left out too. Machines differ, so like runs' times can differ severalfold. K-points are counted before symmetry."], "measured": [{"quantity": "volume", "value": 47.63, "conditions": "at an unlisted temperature", "source": "Wyckoff, Crystal Structures, volume 1, 1963; COD 9008790"}, {"quantity": "a", "value": 4.567, "conditions": "at an unlisted temperature", "source": "Wyckoff, Crystal Structures, volume 1, 1963; COD 9008790"}], "calculated": {"learned potentials": [{"method": "MACE-MPA-0 (a learned potential that was trained on PBE), at its own relaxed structure and not DFT's", "program": "UPET 0.3.1; MACE 0.3.16; ASE 3.30", "calculation": "a look by learned potentials", "values": {"volume": 51.09}, "minus_measured": {"volume": 3.46}, "vCPU_hours": 0.23, "longest_run": "The learned potentials MACE-MPA-0, PET-MAD, PET-OMat and PET-OMATPES, relaxation in each (11 atoms): 30 s on 4 vCPUs (AMD EPYC)", "time_is_shared_with": ["PET-MAD", "PET-OMATPES", "PET-OMat"]}, {"method": "PET-MAD (a learned potential that was trained on r²SCAN), at its own relaxed structure and not DFT's", "program": "UPET 0.3.1; MACE 0.3.16; ASE 3.30", "calculation": "a look by learned potentials", "values": {"volume": 48.56}, "minus_measured": {"volume": 0.93}, "vCPU_hours": 0.23, "longest_run": "The learned potentials MACE-MPA-0, PET-MAD, PET-OMat and PET-OMATPES, relaxation in each (11 atoms): 30 s on 4 vCPUs (AMD EPYC)", "time_is_shared_with": ["PET-OMATPES", "PET-OMat", "MACE-MPA-0"]}, {"method": "PET-OMat (a learned potential that was trained on PBE), at its own relaxed structure and not DFT's", "program": "UPET 0.3.1; MACE 0.3.16; ASE 3.30", "calculation": "a look by learned potentials", "values": {"volume": 51.01}, "minus_measured": {"volume": 3.38}, "vCPU_hours": 0.23, "longest_run": "The learned potentials MACE-MPA-0, PET-MAD, PET-OMat and PET-OMATPES, relaxation in each (11 atoms): 30 s on 4 vCPUs (AMD EPYC)", "time_is_shared_with": ["PET-MAD", "PET-OMATPES", "MACE-MPA-0"]}, {"method": "PET-OMATPES (a learned potential that was trained on r²SCAN), at its own relaxed structure and not DFT's", "program": "UPET 0.3.1; MACE 0.3.16; ASE 3.30", "calculation": "a look by learned potentials", "values": {"volume": 48.56}, "minus_measured": {"volume": 0.93}, "vCPU_hours": 0.23, "longest_run": "The learned potentials MACE-MPA-0, PET-MAD, PET-OMat and PET-OMATPES, relaxation in each (11 atoms): 30 s on 4 vCPUs (AMD EPYC)", "time_is_shared_with": ["PET-MAD", "PET-OMat", "MACE-MPA-0"]}], "the local density approximation": [{"method": "LDA", "program": "our DFT code", "values": {"volume": 42.64, "a": 4.402}, "minus_measured": {"volume": -4.99, "a": -0.165}, "volume_above_measured_percent": -10.5, "vCPU_hours": 0.017, "longest_run": "Our DFT code, LDA relaxation (2 atoms, 5×5×5 k-mesh, 8 steps): 6 s on 4 vCPUs (Intel Xeon)"}], "GGAs": [{"method": "AM05", "program": "VASP 6.6.1", "values": {"volume": 49.23, "a": 4.618}, "minus_measured": {"volume": 1.6, "a": 0.051}, "volume_above_measured_percent": 3.4}, {"method": "BLYP", "program": "our DFT code", "values": {"volume": 56.07, "a": 4.822}, "minus_measured": {"volume": 8.44, "a": 0.255}, "volume_above_measured_percent": 17.7, "vCPU_hours": 0.016, "longest_run": "Our DFT code, BLYP relaxation (2 atoms, 500 k-points, 2 steps): 7 s on 4 vCPUs (Intel Xeon)"}, {"method": "PBE", "program": "VASP 6.6.1", "values": {"volume": 50.78, "a": 4.666}, "minus_measured": {"volume": 3.15, "a": 0.099}, "volume_above_measured_percent": 6.6}, {"method": "PBE", "program": "our DFT code", "values": {"volume": 50.8, "a": 4.666}, "minus_measured": {"volume": 3.17, "a": 0.099}, "volume_above_measured_percent": 6.7, "vCPU_hours": 0.027, "longest_run": "Our DFT code, PBE relaxation (2 atoms, 500 k-points, 2 steps): 9 s on 4 vCPUs (Intel Xeon)"}, {"method": "PBEsol", "program": "our DFT code", "values": {"volume": 45.79, "a": 4.507}, "minus_measured": {"volume": -1.84, "a": -0.06}, "volume_above_measured_percent": -3.9, "vCPU_hours": 0.013, "longest_run": "Our DFT code, PBEsol relaxation (2 atoms, 500 k-points, 3 steps): 4 s on 4 vCPUs (Intel Xeon)"}, {"method": "PBEsol", "program": "VASP 6.6.1", "values": {"volume": 45.8, "a": 4.508}, "minus_measured": {"volume": -1.83, "a": -0.059}, "volume_above_measured_percent": -3.8}, {"method": "revPBE", "program": "our DFT code", "values": {"volume": 56.23, "a": 4.827}, "minus_measured": {"volume": 8.6, "a": 0.26}, "volume_above_measured_percent": 18.1, "vCPU_hours": 0.014, "longest_run": "Our DFT code, revPBE relaxation (2 atoms, 5×5×5 k-mesh, 7 steps): 5 s on 4 vCPUs (Intel Xeon)"}, {"method": "RPBE", "program": "our DFT code", "values": {"volume": 57.73, "a": 4.869}, "minus_measured": {"volume": 10.1, "a": 0.302}, "volume_above_measured_percent": 21.2, "vCPU_hours": 0.019, "longest_run": "Our DFT code, RPBE relaxation (2 atoms, 5×5×5 k-mesh, 7 steps): 5 s on 4 vCPUs (Intel Xeon)"}, {"method": "PBEsol, at 300 K with vibrations, on the crystal relaxed again in that", "program": "Our DFT code; the learned potential PET-OMAD; the learned potential PET-MAD; the learned potential PET-OMat", "relaxed_again_from": "r²SCAN+rVV10", "calculation": "quasi-harmonic phonons", "notes": ["Learned potentials only chose its wavevectors and screened its stability."], "values": {"volume": 48.05}, "details": {"volume": "and 45.79 without them"}, "minus_measured": {"volume": 0.42}, "vCPU_hours": 0.17, "longest_run": "Our DFT code, PBEsol single point (8 atoms, 30 k-points): 10 s on 4 vCPUs (Intel Xeon)"}], "GGAs with dispersion forces": [{"method": "BEEF-vdW", "program": "VASP 6.6.1", "values": {"volume": 52.93, "a": 4.731}, "minus_measured": {"volume": 5.3, "a": 0.164}, "volume_above_measured_percent": 11.1}, {"method": "optB86b-vdW", "program": "VASP 6.6.1", "values": {"volume": 46.39, "a": 4.527}, "minus_measured": {"volume": -1.24, "a": -0.04}, "volume_above_measured_percent": -2.6}, {"method": "optB88-vdW", "program": "VASP 6.6.1", "values": {"volume": 47.0, "a": 4.547}, "minus_measured": {"volume": -0.63, "a": -0.02}, "volume_above_measured_percent": -1.3}, {"method": "PBE+D3", "program": "our DFT code", "values": {"volume": 47.45, "a": 4.561}, "minus_measured": {"volume": -0.18, "a": -0.006}, "volume_above_measured_percent": -0.4, "vCPU_hours": 0.026, "longest_run": "Our DFT code, PBE+D3 relaxation (2 atoms, 5×5×5 k-mesh, 5 steps): 10 s on 4 vCPUs (Intel Xeon)"}, {"method": "rev-vdW-DF2", "program": "VASP 6.6.1", "values": {"volume": 46.71, "a": 4.537}, "minus_measured": {"volume": -0.92, "a": -0.03}, "volume_above_measured_percent": -1.9}, {"method": "revPBE+D3", "program": "our DFT code", "values": {"volume": 49.1, "a": 4.614}, "minus_measured": {"volume": 1.47, "a": 0.047}, "volume_above_measured_percent": 3.1, "vCPU_hours": 0.012, "longest_run": "Our DFT code, revPBE+D3 relaxation (2 atoms, 5×5×5 k-mesh, 4 steps): 3 s on 4 vCPUs (Intel Xeon)"}, {"method": "rVV10", "program": "VASP 6.6.1", "values": {"volume": 46.94, "a": 4.545}, "minus_measured": {"volume": -0.69, "a": -0.022}, "volume_above_measured_percent": -1.4}, {"method": "vdW-DF-cx", "program": "VASP 6.6.1", "values": {"volume": 46.05, "a": 4.516}, "minus_measured": {"volume": -1.58, "a": -0.051}, "volume_above_measured_percent": -3.3}, {"method": "vdW-DF2", "program": "VASP 6.6.1", "values": {"volume": 51.63, "a": 4.692}, "minus_measured": {"volume": 4.0, "a": 0.125}, "volume_above_measured_percent": 8.4}, {"method": "vdW-DF3-opt2", "program": "VASP 6.6.1", "values": {"volume": 45.94, "a": 4.512}, "minus_measured": {"volume": -1.69, "a": -0.055}, "volume_above_measured_percent": -3.5}], "meta-GGAs": [{"method": "LAK", "program": "VASP 6.6.1", "values": {"volume": 49.29, "a": 4.62}, "minus_measured": {"volume": 1.66, "a": 0.053}, "volume_above_measured_percent": 3.5}, {"method": "MS2", "program": "VASP 6.6.1", "values": {"volume": 48.87, "a": 4.606}, "minus_measured": {"volume": 1.24, "a": 0.039}, "volume_above_measured_percent": 2.6}, {"method": "revTPSS", "program": "VASP 6.6.1", "values": {"volume": 49.07, "a": 4.613}, "minus_measured": {"volume": 1.44, "a": 0.046}, "volume_above_measured_percent": 3.0}, {"method": "r²SCAN", "program": "our DFT code", "values": {"volume": 49.01, "a": 4.611}, "minus_measured": {"volume": 1.38, "a": 0.044}, "volume_above_measured_percent": 2.9, "vCPU_hours": 0.014, "longest_run": "Our DFT code, r²SCAN relaxation (2 atoms, 5×5×5 k-mesh, 4 steps): 3 s on 4 vCPUs (Intel Xeon 6975P-C)"}, {"method": "r²SCAN", "program": "VASP 6.6.1", "values": {"volume": 49.0, "a": 4.611}, "minus_measured": {"volume": 1.37, "a": 0.044}, "volume_above_measured_percent": 2.9}, {"method": "r²SCAN", "program": "ABINIT 10.8.3", "values": {"volume": 49.2, "a": 4.617}, "minus_measured": {"volume": 1.57, "a": 0.05}, "volume_above_measured_percent": 3.3}, {"method": "r²SCAN+D3", "program": "our DFT code", "values": {"volume": 47.54, "a": 4.564}, "minus_measured": {"volume": -0.09, "a": -0.003}, "volume_above_measured_percent": -0.2, "vCPU_hours": 0.022, "longest_run": "Our DFT code, r²SCAN+D3 relaxation (2 atoms, 5×5×5 k-mesh, 5 steps): 6 s on 4 vCPUs (Intel Xeon)"}, {"method": "r²SCAN+D4", "program": "our DFT code", "values": {"volume": 48.14, "a": 4.583}, "minus_measured": {"volume": 0.51, "a": 0.016}, "volume_above_measured_percent": 1.1, "vCPU_hours": 0.021, "longest_run": "Our DFT code, r²SCAN+D4 relaxation (2 atoms, 500 k-points, 2 steps): 5 s on 4 vCPUs (Intel Xeon)"}, {"method": "r²SCAN+rVV10", "program": "our DFT code", "values": {"volume": 46.68, "a": 4.537}, "minus_measured": {"volume": -0.95, "a": -0.03}, "volume_above_measured_percent": -2.0, "vCPU_hours": 0.062, "longest_run": "Our DFT code, r²SCAN+rVV10 relaxation (2 atoms, 5×5×5 k-mesh, 5 steps): 21 s on 4 vCPUs (Intel Xeon)"}, {"method": "r²SCAN-L", "program": "VASP 6.6.1", "values": {"volume": 48.29, "a": 4.588}, "minus_measured": {"volume": 0.66, "a": 0.021}, "volume_above_measured_percent": 1.4}, {"method": "SCAN", "program": "VASP 6.6.1", "values": {"volume": 48.32, "a": 4.589}, "minus_measured": {"volume": 0.69, "a": 0.022}, "volume_above_measured_percent": 1.5}, {"method": "r²SCAN+rVV10, at 300 K with vibrations", "program": "Our DFT code; the learned potential PET-OMAD; the learned potential PET-MAD; the learned potential PET-OMat", "structure_from": "r²SCAN+rVV10", "calculation": "quasi-harmonic phonons", "notes": ["Learned potentials only chose its wavevectors and screened its stability."], "values": {"volume": 48.42}, "details": {"volume": "and 46.68 without them"}, "minus_measured": {"volume": 0.79}, "vCPU_hours": 1.7, "longest_run": "Our DFT code, r²SCAN+rVV10 single point (8 atoms, 24 k-points): 2.7 min on 4 vCPUs (Intel Xeon)"}], "hybrid functionals": [{"method": "B3LYP", "program": "our DFT code", "values": {"volume": 54.16, "a": 4.767}, "minus_measured": {"volume": 6.53, "a": 0.2}, "volume_above_measured_percent": 13.7, "vCPU_hours": 0.1, "longest_run": "Our DFT code, B3LYP relaxation (2 atoms, 32 k-points, 5 steps): 15 s on 16 vCPUs (Intel Xeon)"}, {"method": "HSE06", "program": "our DFT code", "values": {"volume": 50.22, "a": 4.648}, "minus_measured": {"volume": 2.59, "a": 0.081}, "volume_above_measured_percent": 5.4, "vCPU_hours": 0.23, "longest_run": "Our DFT code, HSE06 relaxation (2 atoms, 32 k-points, 4 steps): 40 s on 16 vCPUs (Intel Xeon)"}, {"method": "HSE06", "program": "VASP 6.6.1", "values": {"volume": 49.99, "a": 4.641}, "minus_measured": {"volume": 2.36, "a": 0.074}, "volume_above_measured_percent": 5.0}, {"method": "HSE06+D3", "program": "our DFT code", "values": {"volume": 45.11, "a": 4.485}, "minus_measured": {"volume": -2.52, "a": -0.082}, "volume_above_measured_percent": -5.3, "vCPU_hours": 0.31, "longest_run": "Our DFT code, HSE06+D3 relaxation (2 atoms, 32 k-points, 4 steps): 44 s on 16 vCPUs (Intel Xeon)"}, {"method": "HSEsol", "program": "our DFT code", "values": {"volume": 46.7, "a": 4.537}, "minus_measured": {"volume": -0.93, "a": -0.03}, "volume_above_measured_percent": -1.9, "vCPU_hours": 0.09, "longest_run": "Our DFT code, HSEsol relaxation (2 atoms, 32 k-points, 5 steps): 11 s on 16 vCPUs (Intel Xeon)"}, {"method": "PBE0", "program": "our DFT code", "values": {"volume": 50.02, "a": 4.642}, "minus_measured": {"volume": 2.39, "a": 0.075}, "volume_above_measured_percent": 5.0, "vCPU_hours": 0.087, "longest_run": "Our DFT code, PBE0 relaxation (2 atoms, 32 k-points, 4 steps): 12 s on 16 vCPUs (Intel Xeon)"}, {"method": "r²SCAN0", "program": "our DFT code", "values": {"volume": 48.97, "a": 4.609}, "minus_measured": {"volume": 1.34, "a": 0.042}, "volume_above_measured_percent": 2.8, "vCPU_hours": 0.077, "longest_run": "Our DFT code, r²SCAN0 relaxation (2 atoms, 32 k-points, 3 steps): 8 s on 16 vCPUs (Intel Xeon)"}, {"method": "r²SCANh", "program": "our DFT code", "values": {"volume": 49.23, "a": 4.617}, "minus_measured": {"volume": 1.6, "a": 0.05}, "volume_above_measured_percent": 3.4, "vCPU_hours": 0.084, "longest_run": "Our DFT code, r²SCANh relaxation (2 atoms, 32 k-points, 4 steps): 9 s on 16 vCPUs (Intel Xeon)"}], "quantum Monte Carlo and coupled clusters": [{"method": "AFQMC", "program": "Our DFT code; VASP 6.6.1", "structure_from": "r²SCAN+rVV10", "calculation": "AFQMC on the volume", "qualified_as": {"volume": "in a supercell of 4 atoms, carried to the infinite crystal by the RPA"}, "uncertainty_of_the_calculation": {"volume": 0.74}, "notes": ["Our DFT code calculated the energy by auxiliary-field quantum Monte Carlo (AFQMC) at 42.24, 46.68 and 51.59 Å³ per atom, in a supercell of 4 atoms at one k-point, with a basis made from PBEsol's orbitals. VASP carried it to the infinite crystal by the random-phase approximation (RPA) on Hartree–Fock orbitals."], "values": {"volume": 46.08}, "minus_measured": {"volume": -1.55}}]}, "without_a_value": [{"methods": ["OFR2 in VASP"], "why": "Our set-up doesn't run it."}]}